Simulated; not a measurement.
{"formula": "ErSi", "space_group": "Cmcm", "property": "magnetic order and moments", "units": {}, "notes": ["A real order can be non-collinear, or repeat over a longer distance than any of the few arrangements that are calculated.", "A calculated order is given here only by its sort, so an antiferromagnetic one may have another pattern than the measured one.", "The measured volume is a single paper's, mostly at room temperature, and other papers' can differ from it by 1 or 2%.", "The starting structure is a measured one from the Crystallography Open Database, with 4 atoms in the primitive cell.", "Our PAW files hold the 4f electrons of Er in the core, as those of a trivalent ion, so its 4f moments and levels are left out unless a method treats that shell by name.", "A method without structure_from relaxed the crystal itself. Its time sums all of its runs on this crystal, with any search of magnetic orders. A method with structure_from starts from that ground state, whose runs its time leaves out, and so does one with relaxed_again_from, which then relaxes the crystal by its own method. Runs on elements and free atoms, which many crystals share, are mostly left out too. Machines differ, so like runs' times can differ severalfold. K-points are counted before symmetry."], "measured": [{"quantity": "magnetic order", "value": "antiferromagnetic", "conditions": "doubling the 4.2 Å and 3.8 Å axes, by neutron diffraction, on a powder, at low temperature", "source": "Nguyen et al., Journal de Physique, 1984", "remark": "The calculation holds the 4f electrons of Er in the core, and so leaves out their moments."}], "calculated": {"the local density approximation": [{"method": "LDA, among collinear orders", "program": "our DFT code", "values": {"magnetic order": "none"}, "volume_above_measured_percent": -3.6, "vCPU_hours": 0.25, "longest_run": "Our DFT code, LDA relaxation (4 atoms, 480 k-points, 5 steps): 55 s on 4 vCPUs (Intel Xeon)"}], "GGAs": [{"method": "AM05, among collinear orders", "program": "VASP 6.6.1", "values": {"magnetic order": "none"}, "volume_above_measured_percent": -1.1}, {"method": "BLYP, among collinear orders", "program": "our DFT code", "values": {"magnetic order": "none"}, "volume_above_measured_percent": 6.5, "vCPU_hours": 0.28, "longest_run": "Our DFT code, BLYP relaxation (4 atoms, 2,496 k-points, 6 steps): 48 s on 16 vCPUs (Intel Xeon)"}, {"method": "PBE, among collinear orders", "program": "VASP 6.6.1", "values": {"magnetic order": "none"}, "volume_above_measured_percent": 2.3}, {"method": "PBE, among collinear orders", "program": "our DFT code", "values": {"magnetic order": "none"}, "volume_above_measured_percent": 2.3, "vCPU_hours": 0.11, "longest_run": "Our DFT code, PBE single point with band energies (4 atoms, 576 k-points, bands at 415 k-points): 35 s on 4 vCPUs (Intel Xeon)"}, {"method": "PBEsol, among collinear orders", "program": "our DFT code", "values": {"magnetic order": "none"}, "volume_above_measured_percent": -1.0, "vCPU_hours": 0.12, "longest_run": "Our DFT code, PBEsol relaxation (4 atoms, 2,688 k-points, 5 steps): 17 s on 16 vCPUs (AMD EPYC)"}, {"method": "PBEsol, among collinear orders", "program": "VASP 6.6.1", "values": {"magnetic order": "none"}, "volume_above_measured_percent": -0.9}, {"method": "revPBE, among collinear orders", "program": "our DFT code", "values": {"magnetic order": "none"}, "volume_above_measured_percent": 4.1, "vCPU_hours": 0.16, "longest_run": "Our DFT code, revPBE single point with band energies (4 atoms, 480 k-points, bands at 401 k-points): 27 s on 4 vCPUs (Intel Xeon)"}, {"method": "RPBE, among collinear orders", "program": "our DFT code", "values": {"magnetic order": "none"}, "volume_above_measured_percent": 4.8, "vCPU_hours": 0.5, "longest_run": "Our DFT code, RPBE relaxation (4 atoms, 448 k-points, 9 steps): 90 s on 4 vCPUs (Intel Xeon)"}], "GGAs with dispersion forces": [{"method": "BEEF-vdW, among collinear orders", "program": "VASP 6.6.1", "values": {"magnetic order": "none"}, "volume_above_measured_percent": 1.6}, {"method": "optB86b-vdW, among collinear orders", "program": "VASP 6.6.1", "values": {"magnetic order": "none"}, "volume_above_measured_percent": 0.8}, {"method": "optB88-vdW, among collinear orders", "program": "VASP 6.6.1", "values": {"magnetic order": "none"}, "volume_above_measured_percent": 2.1}, {"method": "PBE+D3, among collinear orders", "program": "our DFT code", "values": {"magnetic order": "none"}, "volume_above_measured_percent": -1.0, "vCPU_hours": 0.1, "longest_run": "Our DFT code, PBE+D3 relaxation (4 atoms, 2,688 k-points, 4 steps): 13 s on 16 vCPUs (Intel Xeon)"}, {"method": "rev-vdW-DF2, among collinear orders", "program": "VASP 6.6.1", "values": {"magnetic order": "none"}, "volume_above_measured_percent": 0.8}, {"method": "revPBE+D3, among collinear orders", "program": "our DFT code", "values": {"magnetic order": "none"}, "volume_above_measured_percent": -2.0, "vCPU_hours": 0.21, "longest_run": "Our DFT code, revPBE+D3 relaxation (4 atoms, 448 k-points, 8 steps): 78 s on 4 vCPUs (Intel Xeon)"}, {"method": "rVV10, among collinear orders", "program": "VASP 6.6.1", "values": {"magnetic order": "none"}, "volume_above_measured_percent": 3.3}, {"method": "vdW-DF-cx, among collinear orders", "program": "VASP 6.6.1", "values": {"magnetic order": "none"}, "volume_above_measured_percent": -0.1}, {"method": "vdW-DF2, among collinear orders", "program": "VASP 6.6.1", "values": {"magnetic order": "none"}, "volume_above_measured_percent": 7.7}, {"method": "vdW-DF3-opt2, among collinear orders", "program": "VASP 6.6.1", "values": {"magnetic order": "none"}, "volume_above_measured_percent": 0.4}], "meta-GGAs": [{"method": "LAK, among collinear orders", "program": "VASP 6.6.1", "values": {"magnetic order": "none"}, "volume_above_measured_percent": 3.0}, {"method": "MS2, among collinear orders", "program": "VASP 6.6.1", "values": {"magnetic order": "none"}, "volume_above_measured_percent": -0.6}, {"method": "OFR2, among collinear orders", "program": "VASP 6.6.1", "values": {"magnetic order": "none"}, "volume_above_measured_percent": 0.1}, {"method": "revTPSS, among collinear orders", "program": "VASP 6.6.1", "values": {"magnetic order": "none"}, "volume_above_measured_percent": -0.4}, {"method": "r²SCAN+D3, among collinear orders", "program": "our DFT code", "values": {"magnetic order": "none"}, "volume_above_measured_percent": 0.0, "vCPU_hours": 0.21, "longest_run": "Our DFT code, r²SCAN+D3 single point (4 atoms, 400 k-points, spin-polarised, light settings): 29 s on 4 vCPUs (Intel Xeon)"}, {"method": "r²SCAN+D4, among collinear orders", "program": "our DFT code", "values": {"magnetic order": "none"}, "volume_above_measured_percent": 0.7, "vCPU_hours": 0.11, "longest_run": "Our DFT code, r²SCAN+D4 single point (4 atoms, 120 k-points, spin-polarised): 16 s on 4 vCPUs (Intel Xeon)"}, {"method": "r²SCAN+rVV10, among collinear orders", "program": "our DFT code", "values": {"magnetic order": "none"}, "volume_above_measured_percent": 0.7, "vCPU_hours": 0.13, "longest_run": "Our DFT code, r²SCAN+rVV10 single point (4 atoms, 400 k-points, spin-polarised, light settings): 21 s on 4 vCPUs (Intel Xeon)"}, {"method": "r²SCAN, among collinear orders", "program": "our DFT code", "values": {"magnetic order": "none"}, "volume_above_measured_percent": 1.5, "vCPU_hours": 0.21, "longest_run": "Our DFT code, r²SCAN relaxation (4 atoms, 2,600 k-points, 5 steps): 15 s on 16 vCPUs (Intel Xeon)"}, {"method": "r²SCAN, among collinear orders", "program": "VASP 6.6.1", "values": {"magnetic order": "none"}, "volume_above_measured_percent": 1.5}, {"method": "SCAN, among collinear orders", "program": "VASP 6.6.1", "values": {"magnetic order": "none"}, "volume_above_measured_percent": 0.0}], "hybrid functionals": [{"method": "B3LYP, among a few collinear orders from r²SCAN's search", "program": "our DFT code", "values": {"magnetic order": "none"}, "volume_above_measured_percent": 4.1, "vCPU_hours": 1.1, "longest_run": "Our DFT code, B3LYP relaxation (4 atoms, 256 k-points, 5 steps): 3.3 min on 16 vCPUs (Intel Xeon)"}, {"method": "HSE06+D3, among a few collinear orders from r²SCAN's search", "program": "our DFT code", "values": {"magnetic order": "none"}, "volume_above_measured_percent": -3.2, "vCPU_hours": 0.85, "longest_run": "Our DFT code, HSE06+D3 relaxation (4 atoms, 256 k-points, 7 steps): 2.6 min on 16 vCPUs (AMD EPYC)"}, {"method": "HSE06, among a few collinear orders from r²SCAN's search", "program": "our DFT code", "values": {"magnetic order": "none"}, "volume_above_measured_percent": 1.3, "vCPU_hours": 0.93, "longest_run": "Our DFT code, HSE06 relaxation (4 atoms, 256 k-points, 5 steps): 2.6 min on 16 vCPUs (Intel Xeon)"}, {"method": "HSEsol, among a few collinear orders from r²SCAN's search", "program": "our DFT code", "values": {"magnetic order": "none"}, "volume_above_measured_percent": -1.1, "vCPU_hours": 1.5, "longest_run": "Our DFT code, HSEsol relaxation (4 atoms, 256 k-points, 6 steps): 4.7 min on 16 vCPUs (Intel Xeon)"}, {"method": "PBE0, among a few collinear orders from r²SCAN's search", "program": "our DFT code", "values": {"magnetic order": "none"}, "volume_above_measured_percent": 1.0, "vCPU_hours": 1.0, "longest_run": "Our DFT code, PBE0 relaxation (4 atoms, 256 k-points, 6 steps): 2.9 min on 16 vCPUs (AMD EPYC)"}, {"method": "r²SCAN0, among a few collinear orders from r²SCAN's search", "program": "our DFT code", "values": {"magnetic order": "none"}, "volume_above_measured_percent": 0.6, "vCPU_hours": 3.3, "longest_run": "Our DFT code, r²SCAN0 relaxation (4 atoms, 256 k-points, 6 steps): 11 min on 16 vCPUs (Intel Xeon)"}, {"method": "r²SCANh, among a few collinear orders from r²SCAN's search", "program": "our DFT code", "values": {"magnetic order": "none"}, "volume_above_measured_percent": 1.1, "vCPU_hours": 1.2, "longest_run": "Our DFT code, r²SCANh relaxation (4 atoms, 256 k-points, 5 steps): 3.8 min on 16 vCPUs (AMD EPYC)"}]}, "without_a_value": [{"methods": ["HSE06 in VASP"], "why": "Our set-up doesn't run it."}, {"methods": ["r²SCAN in ABINIT"], "why": "Our set-up doesn't run it."}, {"methods": ["r²SCAN-L in VASP"], "why": "Our set-up doesn't run it."}]}